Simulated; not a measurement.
{"formula": "Ga2O3", "space_group": "C2/m", "property": "thermal expansion", "units": {"linear thermal expansion": "10⁻⁶/K", "linear thermal expansion along a": "10⁻⁶/K", "linear thermal expansion along b": "10⁻⁶/K", "linear thermal expansion along c": "10⁻⁶/K"}, "notes": ["The starting structure is a measured one from the Crystallography Open Database, with 10 atoms in the primitive cell.", "A method without structure_from relaxed the crystal itself. Its time sums all of its runs on this crystal, with any search of magnetic orders. A method with structure_from starts from that ground state, whose runs its time leaves out, and so does one with relaxed_again_from, which then relaxes the crystal by its own method. Runs on elements and free atoms, which many crystals share, are mostly left out too. Machines differ, so like runs' times can differ severalfold. K-points are counted before symmetry."], "notes_on_several_methods": [{"methods": "all", "note": "This first-order formula was chosen here over the full quasi-harmonic one because it matched measured expansions better, and this crystal may have been among those compared."}], "measured": [{"quantity": "linear thermal expansion", "value": 3.65, "conditions": "at room temperature, by x-ray diffraction, on a powder", "source": "Aziz et al., 2024"}, {"quantity": "linear thermal expansion along a", "value": 1.54, "conditions": "along a, from 300 to 700 K", "source": "quoted by Chiang et al., Nanomaterials, 2022", "remark": "Expansion usually quickens as a crystal warms, so a value that takes in higher temperatures tends to lie above the one at 300 K. In this crystal's measurements, a, b and c should be those of about 12.21, 3.04 and 5.80 Å. They haven't been renamed to suit the calculated cell, which may name its axes otherwise, as may the papers."}, {"quantity": "linear thermal expansion along b", "value": 3.37, "conditions": "along b, from 300 to 700 K", "source": "quoted by Chiang et al., Nanomaterials, 2022", "remark": "Expansion usually quickens as a crystal warms, so a value that takes in higher temperatures tends to lie above the one at 300 K. In this crystal's measurements, a, b and c should be those of about 12.21, 3.04 and 5.80 Å. They haven't been renamed to suit the calculated cell, which may name its axes otherwise, as may the papers."}, {"quantity": "linear thermal expansion along c", "value": 3.15, "conditions": "along c, from 300 to 700 K", "source": "quoted by Chiang et al., Nanomaterials, 2022", "remark": "Expansion usually quickens as a crystal warms, so a value that takes in higher temperatures tends to lie above the one at 300 K. In this crystal's measurements, a, b and c should be those of about 12.21, 3.04 and 5.80 Å. They haven't been renamed to suit the calculated cell, which may name its axes otherwise, as may the papers."}], "calculated": {"learned potentials": [{"method": "PET-MAD, quasi-harmonic to first order, on a structure that the potential relaxed and DFT didn't, at 300 K", "program": "the learned potential PET-MAD", "relaxed_again_from": "r²SCAN", "calculation": "quasi-harmonic phonons in a learned potential", "qualified_as": {"linear thermal expansion": "a mean over directions"}, "values": {"linear thermal expansion": 6.12}, "minus_measured": {"linear thermal expansion": 2.47}, "vCPU_hours": 0.12, "longest_run": "The learned potential PET-MAD, relaxation, and quasi-harmonic phonons in supercells (10-atom unit cell): 90 s on 4 vCPUs (AMD EPYC)"}, {"method": "PET-OMAD, quasi-harmonic to first order, on a structure that the potential relaxed and DFT didn't, at 300 K", "program": "the learned potential PET-OMAD", "relaxed_again_from": "r²SCAN", "calculation": "quasi-harmonic phonons in a learned potential", "qualified_as": {"linear thermal expansion": "a mean over directions"}, "values": {"linear thermal expansion": 5.65}, "minus_measured": {"linear thermal expansion": 2.0}, "vCPU_hours": 0.097, "longest_run": "The learned potential PET-OMAD, relaxation, and quasi-harmonic phonons in supercells (10-atom unit cell): 77 s on 4 vCPUs (AMD EPYC)"}, {"method": "PET-OMat, quasi-harmonic to first order, on a structure that the potential relaxed and DFT didn't, at 300 K", "program": "the learned potential PET-OMat", "relaxed_again_from": "r²SCAN", "calculation": "quasi-harmonic phonons in a learned potential", "qualified_as": {"linear thermal expansion": "a mean over directions"}, "values": {"linear thermal expansion": 6.96}, "minus_measured": {"linear thermal expansion": 3.31}, "vCPU_hours": 0.097, "longest_run": "The learned potential PET-OMat, relaxation, and quasi-harmonic phonons in supercells (10-atom unit cell): 77 s on 4 vCPUs (AMD EPYC)"}], "GGAs": [{"method": "PBEsol, quasi-harmonic to first order, at 300 K, on the crystal relaxed again in that", "program": "The DFT code; the learned potential PET-OMAD; the learned potential PET-MAD; the learned potential PET-OMat", "relaxed_again_from": "r²SCAN", "calculation": "quasi-harmonic phonons", "qualified_as": {"linear thermal expansion": "a mean over directions"}, "notes": ["Learned potentials only chose its wavevectors and screened its stability."], "values": {"linear thermal expansion": 5.59}, "minus_measured": {"linear thermal expansion": 1.94}, "vCPU_hours": 67, "longest_run": "PBEsol single point (40 atoms, 60 k-points): 98 s on 16 vCPUs (Intel Xeon)"}], "meta-GGAs": [{"method": "r²SCAN, quasi-harmonic to first order, at 300 K", "program": "The DFT code; the learned potential PET-OMAD; the learned potential PET-MAD; the learned potential PET-OMat", "structure_from": "r²SCAN", "calculation": "quasi-harmonic phonons", "qualified_as": {"linear thermal expansion": "a mean over directions"}, "notes": ["Learned potentials only chose its wavevectors and screened its stability."], "values": {"linear thermal expansion": 5.29}, "minus_measured": {"linear thermal expansion": 1.64}, "vCPU_hours": 94, "longest_run": "r²SCAN single point (40 atoms, 48 k-points): 87 s on 16 vCPUs (Intel Xeon)"}]}}